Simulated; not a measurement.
{"formula": "BaSe", "space_group": "Fm-3m", "property": "permittivity and refractive index", "units": {}, "notes": ["A static permittivity can change greatly with temperature where a phonon is soft.", "The starting structure is a measured one from the Crystallography Open Database, with 2 atoms in the primitive cell.", "A method without structure_from relaxed the crystal itself. Its time sums all of its runs on this crystal, with any search of magnetic orders. A method with structure_from starts from that ground state, whose runs its time leaves out, and so does one with relaxed_again_from, which then relaxes the crystal by its own method. Runs on elements and free atoms, which many crystals share, are mostly left out too. Machines differ, so like runs' times can differ severalfold. K-points are counted before symmetry."], "caution": "Some of these results are doubtful; see the notes after them.", "measured": [{"quantity": "static permittivity", "value": 10.7, "conditions": "from infrared reflection spectra, on a single crystal", "source": "quoted by Petousis et al., Scientific Data, 2017"}], "calculated": {"the local density approximation": [{"method": "LDA", "program": "our DFT code", "structure_from": "LDA", "calculation": "the dielectric response", "caution": "Some of these results are doubtful; see the notes after them.", "values": {"static permittivity": 13.5}, "minus_measured": {"static permittivity": 2.8}, "vCPU_hours": 0.011, "longest_run": "Our DFT code, LDA DFPT Γ-point phonons, permittivity and Born charges with their ground state (2 atoms, 6×6×6 k-mesh, 6×6×6 k-mesh for the field's response in a reduced basis): 10 s on 4 vCPUs (Intel Xeon)"}], "GGAs": [{"method": "BLYP", "program": "our DFT code", "structure_from": "BLYP", "calculation": "the dielectric response", "caution": "Some of these results are doubtful; see the notes after them.", "values": {"static permittivity": 14.9}, "minus_measured": {"static permittivity": 4.2}, "vCPU_hours": 0.017, "longest_run": "Our DFT code, BLYP DFPT Γ-point phonons, permittivity and Born charges with their ground state (2 atoms, 6×6×6 k-mesh, 6×6×6 k-mesh for the field's response in a reduced basis): 15 s on 4 vCPUs (Intel Xeon)"}, {"method": "PBE", "program": "our DFT code", "structure_from": "PBE", "calculation": "the dielectric response", "caution": "Some of these results are doubtful; see the notes after them.", "values": {"static permittivity": 14.3}, "minus_measured": {"static permittivity": 3.6}, "vCPU_hours": 0.046, "longest_run": "Our DFT code, PBE DFPT Γ-point phonons, permittivity and Born charges with their ground state (2 atoms, 6×6×6 k-mesh, 6×6×6 k-mesh for the field's response in a reduced basis): 41 s on 4 vCPUs (Intel Xeon)"}, {"method": "PBEsol", "program": "our DFT code", "structure_from": "PBEsol", "calculation": "the dielectric response", "caution": "Some of these results are doubtful; see the notes after them.", "values": {"static permittivity": 13.8}, "minus_measured": {"static permittivity": 3.1}, "vCPU_hours": 0.011, "longest_run": "Our DFT code, PBEsol DFPT Γ-point phonons, permittivity and Born charges with their ground state (2 atoms, 6×6×6 k-mesh, 6×6×6 k-mesh for the field's response in a reduced basis): 10 s on 4 vCPUs (Intel Xeon)"}, {"method": "revPBE", "program": "our DFT code", "structure_from": "revPBE", "calculation": "the dielectric response", "caution": "Some of these results are doubtful; see the notes after them.", "values": {"static permittivity": 15.1}, "minus_measured": {"static permittivity": 4.4}, "vCPU_hours": 0.012, "longest_run": "Our DFT code, revPBE DFPT Γ-point phonons, permittivity and Born charges with their ground state (2 atoms, 6×6×6 k-mesh, 6×6×6 k-mesh for the field's response in a reduced basis): 11 s on 4 vCPUs (Intel Xeon)"}, {"method": "RPBE", "program": "our DFT code", "structure_from": "RPBE", "calculation": "the dielectric response", "caution": "Some of these results are doubtful; see the notes after them.", "values": {"static permittivity": 15.4}, "minus_measured": {"static permittivity": 4.7}, "vCPU_hours": 0.012, "longest_run": "Our DFT code, RPBE DFPT Γ-point phonons, permittivity and Born charges with their ground state (2 atoms, 6×6×6 k-mesh, 6×6×6 k-mesh for the field's response in a reduced basis): 11 s on 4 vCPUs (Intel Xeon)"}], "GGAs with dispersion forces": [{"method": "PBE+D3", "program": "our DFT code", "structure_from": "PBE+D3", "calculation": "the dielectric response", "caution": "Some of these results are doubtful; see the notes after them.", "values": {"static permittivity": 13.3}, "minus_measured": {"static permittivity": 2.6}, "vCPU_hours": 0.034, "longest_run": "Our DFT code, PBE+D3 DFPT Γ-point phonons, permittivity and Born charges with their ground state (2 atoms, 6×6×6 k-mesh, 6×6×6 k-mesh for the field's response in a reduced basis): 31 s on 4 vCPUs (Intel Xeon)"}, {"method": "revPBE+D3", "program": "our DFT code", "structure_from": "revPBE+D3", "calculation": "the dielectric response", "caution": "Some of these results are doubtful; see the notes after them.", "values": {"static permittivity": 13.1}, "minus_measured": {"static permittivity": 2.4}, "vCPU_hours": 0.013, "longest_run": "Our DFT code, revPBE+D3 DFPT Γ-point phonons, permittivity and Born charges with their ground state (2 atoms, 6×6×6 k-mesh, 6×6×6 k-mesh for the field's response in a reduced basis): 12 s on 4 vCPUs (Intel Xeon)"}], "meta-GGAs": [{"method": "r²SCAN", "program": "our DFT code", "structure_from": "r²SCAN", "calculation": "the dielectric response", "values": {"static permittivity": 12.3}, "minus_measured": {"static permittivity": 1.6}, "vCPU_hours": 0.027, "longest_run": "Our DFT code, r²SCAN DFPT Γ-point phonons, permittivity and Born charges with their ground state (2 atoms, 6×6×6 k-mesh, 6×6×6 k-mesh for the field's response in a reduced basis): 24 s on 4 vCPUs (Intel Xeon)"}, {"method": "r²SCAN+D3", "program": "our DFT code", "structure_from": "r²SCAN+D3", "calculation": "the dielectric response", "values": {"static permittivity": 12.0}, "minus_measured": {"static permittivity": 1.3}, "vCPU_hours": 0.028, "longest_run": "Our DFT code, r²SCAN+D3 DFPT Γ-point phonons, permittivity and Born charges with their ground state (2 atoms, 6×6×6 k-mesh, 6×6×6 k-mesh for the field's response in a reduced basis): 25 s on 4 vCPUs (Intel Xeon)"}, {"method": "r²SCAN+D4", "program": "our DFT code", "structure_from": "r²SCAN+D4", "calculation": "the dielectric response", "values": {"static permittivity": 12.1}, "minus_measured": {"static permittivity": 1.4}, "vCPU_hours": 0.027, "longest_run": "Our DFT code, r²SCAN DFPT permittivity and Born charges with their ground state (2 atoms, 6×6×6 k-mesh, 6×6×6 k-mesh for the field's response in a reduced basis): 19 s on 4 vCPUs (Intel Xeon)"}, {"method": "r²SCAN+rVV10", "program": "our DFT code", "structure_from": "r²SCAN+rVV10", "calculation": "the dielectric response", "values": {"static permittivity": 11.9}, "minus_measured": {"static permittivity": 1.2}, "vCPU_hours": 0.037, "longest_run": "Our DFT code, r²SCAN DFPT permittivity and Born charges with their ground state (2 atoms, 6×6×6 k-mesh, 6×6×6 k-mesh for the field's response in a reduced basis): 19 s on 4 vCPUs (Intel Xeon)"}, {"method": "r²SCAN+rVV10", "program": "VASP 6.6.1", "structure_from": "r²SCAN+rVV10", "calculation": "the dielectric response", "notes": ["VASP calculated the response to a field from finite fields, and the vibrations at Γ from displacements in r²SCAN+rVV10, for the crystal as our DFT code relaxed it."], "values": {"static permittivity": 11.8}, "minus_measured": {"static permittivity": 1.1}}], "hybrid functionals": [{"method": "B3LYP", "program": "our DFT code", "structure_from": "B3LYP", "calculation": "the dielectric response", "values": {"static permittivity": 13.1}, "minus_measured": {"static permittivity": 2.4}, "vCPU_hours": 0.61, "longest_run": "Our DFT code, B3LYP DFPT permittivity and Born charges with their ground state (2 atoms, 6×6×6 k-mesh): 67 s on 16 vCPUs (Intel Xeon)"}, {"method": "HSE06", "program": "our DFT code", "structure_from": "HSE06", "calculation": "the dielectric response", "values": {"static permittivity": 12.5}, "minus_measured": {"static permittivity": 1.8}, "vCPU_hours": 0.35, "longest_run": "Our DFT code, HSE06 DFPT Γ-point phonons with their ground state (2 atoms, 6×6×6 k-mesh): 41 s on 16 vCPUs (Intel Xeon)"}, {"method": "HSE06+D3", "program": "our DFT code", "structure_from": "HSE06+D3", "calculation": "the dielectric response", "values": {"static permittivity": 11.5}, "minus_measured": {"static permittivity": 0.8}, "vCPU_hours": 0.25, "longest_run": "Our DFT code, HSE06+D3 DFPT Γ-point phonons with their ground state (2 atoms, 6×6×6 k-mesh): 26 s on 16 vCPUs (Intel Xeon)"}, {"method": "HSEsol", "program": "our DFT code", "structure_from": "HSEsol", "calculation": "the dielectric response", "values": {"static permittivity": 12.2}, "minus_measured": {"static permittivity": 1.5}, "vCPU_hours": 0.36, "longest_run": "Our DFT code, HSEsol DFPT permittivity and Born charges with their ground state (2 atoms, 4×4×4 k-mesh, 6×6×6 k-mesh for the field's response in a reduced basis, 3×3×3 k-mesh for the exact exchange in that response): 47 s on 16 vCPUs (Intel Xeon)"}, {"method": "PBE0", "program": "our DFT code", "structure_from": "PBE0", "calculation": "the dielectric response", "values": {"static permittivity": 12.4}, "minus_measured": {"static permittivity": 1.7}, "vCPU_hours": 0.37, "longest_run": "Our DFT code, PBE0 DFPT Γ-point phonons with their ground state (2 atoms, 6×6×6 k-mesh): 45 s on 16 vCPUs (Intel Xeon)"}, {"method": "r²SCAN0", "program": "our DFT code", "structure_from": "r²SCAN0", "calculation": "the dielectric response", "values": {"static permittivity": 11.4}, "minus_measured": {"static permittivity": 0.7}, "vCPU_hours": 0.6, "longest_run": "Our DFT code, r²SCAN0 DFPT permittivity and Born charges with their ground state (2 atoms, 6×6×6 k-mesh): 65 s on 16 vCPUs (Intel Xeon)"}, {"method": "r²SCANh", "program": "our DFT code", "structure_from": "r²SCANh", "calculation": "the dielectric response", "values": {"static permittivity": 11.9}, "minus_measured": {"static permittivity": 1.2}, "vCPU_hours": 0.66, "longest_run": "Our DFT code, r²SCANh DFPT Γ-point phonons with their ground state (2 atoms, 6×6×6 k-mesh): 1.8 min on 16 vCPUs (Intel Xeon)"}]}, "notes_on_the_results": {"notes_on_several_methods": [{"methods": ["LDA", "BLYP", "PBE", "PBEsol", "revPBE", "RPBE", "PBE+D3", "revPBE+D3"], "note": "The k-mesh may be coarse for the vibrations. It wasn't refined further, since a small error in their forces would change the static permittivity by under 4%."}]}}